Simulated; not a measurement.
{"formula": "LaAgSb2", "space_group": "P4/nmm", "property": "sound and Debye temperature", "units": {"Debye temperature": "K"}, "notes": ["The starting structure is a calculated one from the Materials Project, with 8 atoms in the primitive cell.", "A method without structure_from relaxed the crystal itself. Its time sums all of its runs on this crystal, with any search of magnetic orders. A method with structure_from starts from that ground state, whose runs its time leaves out, and so does one with relaxed_again_from, which then relaxes the crystal by its own method. Runs on elements and free atoms, which many crystals share, are mostly left out too. Machines differ, so like runs' times can differ severalfold. K-points are counted before symmetry."], "measured": [{"quantity": "Debye temperature", "value": 260, "conditions": "from the low-temperature heat capacity, on a single crystal", "source": "Akiba et al., arXiv:2210.07175, 2022"}], "calculated": {"hybrid functionals": [{"method": "HSE06+D3, from the polycrystal's moduli", "program": "dft", "structure_from": "HSE06+D3", "calculation": "small strains in HSE06", "notes": ["The DFT code strained the relaxed crystal in HSE06+D3. Its stresses are corrected for a coarse k-mesh by runs of r²SCAN+rVV10.", "Those differ slightly, which adds to the error of any difference between the runs, and can by itself fail a check."], "values": {"Debye temperature": 270}, "minus_measured": {"Debye temperature": 10}, "vCPU_hours": 11, "longest_run": "HSE06+D3 relaxation in a fixed cell for the elastic constants (8 atoms, 64 k-points, 5 steps): 8.7 min on 16 vCPUs (Intel Xeon)", "notes_on_the_results": {"notes": ["With 147 k-points on the coarse mesh in place of 64, the bulk and shear moduli are 77.8 and 45.3 GPa, and single strains' stiffnesses move by up to 7%."]}}, {"method": "HSEsol, from the polycrystal's moduli", "program": "dft", "structure_from": "HSEsol", "calculation": "small strains in a hybrid", "notes": ["The DFT code strained the relaxed crystal in HSEsol. Its stresses are corrected for a coarse k-mesh by runs of r²SCAN.", "Those differ slightly, which adds to the error of any difference between the runs, and can by itself fail a check."], "values": {"Debye temperature": 255}, "minus_measured": {"Debye temperature": -5}, "vCPU_hours": 11, "longest_run": "HSEsol single point for the elastic constants (8 atoms, 147 k-points): 12 min on 16 vCPUs (Intel Xeon)", "notes_on_the_results": {"notes": ["With 147 k-points on the coarse mesh in place of 64, the bulk and shear moduli are 72.7 and 40.1 GPa, and single strains' stiffnesses move by up to 7%."]}}]}, "without_a_value": [{"methods": ["small strains in HSE06, on HSE06"], "why": "It ran, and gave no value of this that we count. Its report says: There are no elastic constants in HSE06. A strained cell's energy doesn't fit a stress that is linear in the strain, as happens near an instability. That was in r²SCAN at HSE06's lattice, where the cells are first relaxed, so none was run in HSE06."}, {"methods": ["small strains in a hybrid, on PBE0"], "why": "It ran, and gave no value of this that we count. Its report says: There are no elastic constants in PBE0. A strained cell's energy doesn't fit a stress that is linear in the strain, as happens near an instability. That was in r²SCAN at PBE0's lattice, where the cells are first relaxed, so none was run in PBE0."}, {"methods": ["small strains in a hybrid, on B3LYP"], "why": "It ran, and gave no value of this that we count. Its report says: There are no elastic constants in B3LYP. A strained cell's energy doesn't fit a stress that is linear in the strain, as happens near an instability. That was in r²SCAN at B3LYP's lattice, where the cells are first relaxed, so none was run in B3LYP."}, {"methods": ["small strains in a hybrid, on r²SCANh"], "why": "It ran, and gave no value of this that we count. Its report says: There are no elastic constants in r²SCANh. A strained cell's energy doesn't fit a stress that is linear in the strain, as happens near an instability. That was in r²SCAN at r²SCANh's lattice, where the cells are first relaxed, so none was run in r²SCANh."}, {"methods": ["small strains in a hybrid, on r²SCAN0"], "why": "It ran, and gave no value of this that we count. Its report says: There are no elastic constants in r²SCAN0. A strained cell's energy doesn't fit a stress that is linear in the strain, as happens near an instability. That was in r²SCAN at r²SCAN0's lattice, where the cells are first relaxed, so none was run in r²SCAN0."}]}